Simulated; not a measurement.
{"formula": "ZnMn2O4", "space_group": "I4_1/amd", "property": "heat capacity and entropy", "units": {"standard entropy": "J/(K·mol of atoms)"}, "notes": ["A measured entropy includes any share of the spins and of the conduction electrons, and what expansion adds, which a value at a fixed volume leaves out.", "The starting structure is a measured one from the Crystallography Open Database, with 14 atoms in the primitive cell.", "The ground states with a U are in r²SCAN+U (U = 1.7 eV on Mn).", "Each ground state has the lowest of a few collinear magnetic orders, which needn't be the real crystal's.", "A method without structure_from relaxed the crystal itself. Its time sums all of its runs on this crystal, with any search of magnetic orders. A method with structure_from starts from that ground state, whose runs its time leaves out, and so does one with relaxed_again_from, which then relaxes the crystal by its own method. Runs on elements and free atoms, which many crystals share, are mostly left out too. Machines differ, so like runs' times can differ severalfold. K-points are counted before symmetry."], "measured": [{"quantity": "standard entropy", "value": 21.39, "conditions": "at 298 K", "source": "assessed by Robie and Hemingway, U.S. Geological Survey Bulletin 2131, 1995"}], "calculated": {"learned potentials": [{"method": "PET-OMat, harmonic, on a structure that the potential relaxed and DFT didn't, at 298 K", "program": "the learned potential PET-OMat", "relaxed_again_from": "r²SCAN+U", "calculation": "harmonic phonons in a learned potential", "values": {"standard entropy": 18.5}, "minus_measured": {"standard entropy": -2.9}, "vCPU_hours": 0.057, "longest_run": "phonopy, phonon spectrum and thermal properties from given force constants (14 atoms): 3 s on 4 vCPUs (AMD EPYC)"}], "GGAs": [{"method": "PBEsol, harmonic, at 298 K, on the crystal relaxed again in that", "program": "dft", "relaxed_again_from": "r²SCAN+U", "calculation": "harmonic phonons", "magnetic_order_of_its_ground_state": "antiferromagnetic", "values": {"standard entropy": 19.3}, "minus_measured": {"standard entropy": -2.1}, "vCPU_hours": 39, "longest_run": "PBEsol single point (28 atoms, 256 k-points, spin-polarised): 5.9 min on 16 vCPUs (Intel Xeon)"}], "functionals with a Hubbard U": [{"method": "r²SCAN+U, harmonic, at 298 K", "program": "dft", "structure_from": "r²SCAN+U", "calculation": "harmonic phonons", "magnetic_order_of_its_ground_state": "antiferromagnetic", "values": {"standard entropy": 17.9}, "minus_measured": {"standard entropy": -3.5}, "vCPU_hours": 12, "longest_run": "PBEsol+U DFPT permittivity and Born charges with their ground state (14 atoms, 144 k-points, 288-point k-mesh for the field's response in a reduced basis, spin-polarised): 1.9 min on 16 vCPUs (AMD EPYC)"}]}, "without_a_value": [{"methods": ["harmonic phonons in a learned potential (potential: PET-MAD)"], "why": "Our set-up doesn't run it: PET-MAD learned from calculations without spin."}, {"methods": ["harmonic phonons in a learned potential (potential: PET-OMAD)"], "why": "Our set-up doesn't run it: PET-OMAD learned from calculations without spin."}]}